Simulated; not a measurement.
{"formula": "AgGaS2", "space_group": "I-42d", "property": "stiffness", "units": {"bulk modulus": "GPa", "elastic constant C₁₁": "GPa", "elastic constant C₁₂": "GPa", "elastic constant C₁₃": "GPa", "elastic constant C₃₃": "GPa", "elastic constant C₄₄": "GPa", "elastic constant C₆₆": "GPa"}, "notes": ["Crystals usually soften as they warm, so a modulus that is measured at room temperature tends to lie below the true one at 0 K.", "The starting structure is a measured one from the Crystallography Open Database, with 8 atoms in the primitive cell.", "A method without structure_from relaxed the crystal itself. Its time sums all of its runs on this crystal, with any search of magnetic orders. A method with structure_from starts from that ground state, whose runs its time leaves out, and so does one with relaxed_again_from, which then relaxes the crystal by its own method. Runs on elements and free atoms, which many crystals share, are mostly left out too. Machines differ, so like runs' times can differ severalfold. K-points are counted before symmetry."], "measured": [{"quantity": "bulk modulus", "value": 60, "conditions": "give or take 8, by high-pressure x-ray diffraction", "source": "Werner et al., Physical Review B, 1981"}, {"quantity": "elastic constant C₁₁", "value": 86.5, "conditions": "a mean of published values", "source": "quoted by Romero et al., arXiv:1102.0819, 2011"}, {"quantity": "elastic constant C₁₂", "value": 56, "conditions": "a mean of published values", "source": "quoted by Romero et al., arXiv:1102.0819, 2011"}, {"quantity": "elastic constant C₁₃", "value": 59.6, "conditions": "a mean of published values", "source": "quoted by Romero et al., arXiv:1102.0819, 2011"}, {"quantity": "elastic constant C₃₃", "value": 75.1, "conditions": "a mean of published values", "source": "quoted by Romero et al., arXiv:1102.0819, 2011"}, {"quantity": "elastic constant C₄₄", "value": 24.9, "conditions": "a mean of published values", "source": "quoted by Romero et al., arXiv:1102.0819, 2011"}, {"quantity": "elastic constant C₆₆", "value": 31.4, "conditions": "a mean of published values", "source": "quoted by Romero et al., arXiv:1102.0819, 2011"}], "calculated": {"the local density approximation": [{"method": "LDA", "program": "our DFT code", "structure_from": "LDA", "calculation": "small strains", "values": {"bulk modulus": 81.0, "elastic constant C₁₁": 104, "elastic constant C₁₂": 73.5, "elastic constant C₁₃": 70.1, "elastic constant C₃₃": 95.2, "elastic constant C₄₄": 29.8, "elastic constant C₆₆": 39.1}, "minus_measured": {"bulk modulus": 21.0, "elastic constant C₁₁": 18, "elastic constant C₁₂": 17.5, "elastic constant C₁₃": 10.5, "elastic constant C₃₃": 20.1, "elastic constant C₄₄": 4.9, "elastic constant C₆₆": 7.7}, "vCPU_hours": 0.96, "longest_run": "Our DFT code, LDA relaxation in a fixed cell for the elastic constants (8 atoms, 392 k-points, 6 steps): 84 s on 16 vCPUs (Intel Xeon)"}], "GGAs": [{"method": "AM05", "program": "VASP 6.6.1", "structure_from": "AM05", "calculation": "small strains", "values": {"bulk modulus": 68.5, "elastic constant C₁₁": 90.7, "elastic constant C₁₂": 60.0, "elastic constant C₁₃": 58.3, "elastic constant C₃₃": 83.3, "elastic constant C₄₄": 29.3, "elastic constant C₆₆": 36.4}, "minus_measured": {"bulk modulus": 8.5, "elastic constant C₁₁": 4.2, "elastic constant C₁₂": 4.0, "elastic constant C₁₃": -1.3, "elastic constant C₃₃": 8.2, "elastic constant C₄₄": 4.4, "elastic constant C₆₆": 5.0}}, {"method": "BLYP", "program": "our DFT code", "structure_from": "BLYP", "calculation": "small strains", "values": {"bulk modulus": 50.7, "elastic constant C₁₁": 71.1, "elastic constant C₁₂": 41.2, "elastic constant C₁₃": 41.6, "elastic constant C₃₃": 65.2, "elastic constant C₄₄": 28.4, "elastic constant C₆₆": 29.9}, "minus_measured": {"bulk modulus": -9.3, "elastic constant C₁₁": -15.4, "elastic constant C₁₂": -14.8, "elastic constant C₁₃": -18.0, "elastic constant C₃₃": -9.9, "elastic constant C₄₄": 3.5, "elastic constant C₆₆": -1.5}, "vCPU_hours": 0.59, "longest_run": "Our DFT code, BLYP relaxation in a fixed cell for the elastic constants (8 atoms, 288 k-points, 5 steps): 2.4 min on 4 vCPUs (Intel Xeon)"}, {"method": "PBE", "program": "our DFT code", "structure_from": "PBE", "calculation": "small strains", "values": {"bulk modulus": 60.6, "elastic constant C₁₁": 81.2, "elastic constant C₁₂": 52.1, "elastic constant C₁₃": 51.4, "elastic constant C₃₃": 73.8, "elastic constant C₄₄": 26.8, "elastic constant C₆₆": 32.5}, "minus_measured": {"bulk modulus": 0.6, "elastic constant C₁₁": -5.3, "elastic constant C₁₂": -3.9, "elastic constant C₁₃": -8.2, "elastic constant C₃₃": -1.3, "elastic constant C₄₄": 1.9, "elastic constant C₆₆": 1.1}, "vCPU_hours": 0.73, "longest_run": "Our DFT code, PBE relaxation in a fixed cell for the elastic constants (8 atoms, 288 k-points, 7 steps): 73 s on 16 vCPUs (Intel Xeon)"}, {"method": "PBEsol", "program": "our DFT code", "structure_from": "PBEsol", "calculation": "small strains", "values": {"bulk modulus": 72.4, "elastic constant C₁₁": 94.0, "elastic constant C₁₂": 64.8, "elastic constant C₁₃": 62.5, "elastic constant C₃₃": 85.4, "elastic constant C₄₄": 27.0, "elastic constant C₆₆": 35.8}, "minus_measured": {"bulk modulus": 12.4, "elastic constant C₁₁": 7.5, "elastic constant C₁₂": 8.8, "elastic constant C₁₃": 2.9, "elastic constant C₃₃": 10.3, "elastic constant C₄₄": 2.1, "elastic constant C₆₆": 4.4}, "vCPU_hours": 0.89, "longest_run": "Our DFT code, PBEsol relaxation in a fixed cell for the elastic constants (8 atoms, 392 k-points, 7 steps): 92 s on 16 vCPUs (Intel Xeon)"}, {"method": "revPBE", "program": "our DFT code", "structure_from": "revPBE", "calculation": "small strains", "values": {"bulk modulus": 53.7, "elastic constant C₁₁": 73.8, "elastic constant C₁₂": 44.3, "elastic constant C₁₃": 45.0, "elastic constant C₃₃": 67.4, "elastic constant C₄₄": 26.8, "elastic constant C₆₆": 30.4}, "minus_measured": {"bulk modulus": -6.3, "elastic constant C₁₁": -12.7, "elastic constant C₁₂": -11.7, "elastic constant C₁₃": -14.6, "elastic constant C₃₃": -7.7, "elastic constant C₄₄": 1.9, "elastic constant C₆₆": -1.0}, "vCPU_hours": 0.59, "longest_run": "Our DFT code, revPBE relaxation in a fixed cell for the elastic constants (8 atoms, 288 k-points, 5 steps): 2.2 min on 4 vCPUs (Intel Xeon)"}, {"method": "RPBE", "program": "our DFT code", "structure_from": "RPBE", "calculation": "small strains", "values": {"bulk modulus": 51.3, "elastic constant C₁₁": 71.3, "elastic constant C₁₂": 41.7, "elastic constant C₁₃": 42.8, "elastic constant C₃₃": 65.1, "elastic constant C₄₄": 26.8, "elastic constant C₆₆": 29.4}, "minus_measured": {"bulk modulus": -8.7, "elastic constant C₁₁": -15.2, "elastic constant C₁₂": -14.3, "elastic constant C₁₃": -16.8, "elastic constant C₃₃": -10.0, "elastic constant C₄₄": 1.9, "elastic constant C₆₆": -2.0}, "vCPU_hours": 0.57, "longest_run": "Our DFT code, RPBE relaxation in a fixed cell for the elastic constants (8 atoms, 288 k-points, 5 steps): 2.3 min on 4 vCPUs (Intel Xeon)"}], "GGAs with dispersion forces": [{"method": "BEEF-vdW", "program": "VASP 6.6.1", "structure_from": "BEEF-vdW", "calculation": "small strains", "values": {"bulk modulus": 54.2, "elastic constant C₁₁": 73.8, "elastic constant C₁₂": 45.4, "elastic constant C₁₃": 46.3, "elastic constant C₃₃": 65.3, "elastic constant C₄₄": 23.3, "elastic constant C₆₆": 28.0}, "minus_measured": {"bulk modulus": -5.8, "elastic constant C₁₁": -12.7, "elastic constant C₁₂": -10.6, "elastic constant C₁₃": -13.3, "elastic constant C₃₃": -9.8, "elastic constant C₄₄": -1.6, "elastic constant C₆₆": -3.4}}, {"method": "optB86b-vdW", "program": "VASP 6.6.1", "structure_from": "optB86b-vdW", "calculation": "small strains", "values": {"bulk modulus": 65.8, "elastic constant C₁₁": 86.0, "elastic constant C₁₂": 59.0, "elastic constant C₁₃": 57.4, "elastic constant C₃₃": 75.0, "elastic constant C₄₄": 18.1, "elastic constant C₆₆": 31.3}, "minus_measured": {"bulk modulus": 5.8, "elastic constant C₁₁": -0.5, "elastic constant C₁₂": 3.0, "elastic constant C₁₃": -2.2, "elastic constant C₃₃": -0.1, "elastic constant C₄₄": -6.8, "elastic constant C₆₆": -0.1}}, {"method": "optB88-vdW", "program": "VASP 6.6.1", "structure_from": "optB88-vdW", "calculation": "small strains", "values": {"bulk modulus": 63.0, "elastic constant C₁₁": 82.8, "elastic constant C₁₂": 56.2, "elastic constant C₁₃": 54.7, "elastic constant C₃₃": 72.6, "elastic constant C₄₄": 20.6, "elastic constant C₆₆": 30.5}, "minus_measured": {"bulk modulus": 3.0, "elastic constant C₁₁": -3.7, "elastic constant C₁₂": 0.2, "elastic constant C₁₃": -4.9, "elastic constant C₃₃": -2.5, "elastic constant C₄₄": -4.3, "elastic constant C₆₆": -0.9}}, {"method": "PBE+D3", "program": "our DFT code", "structure_from": "PBE+D3", "calculation": "small strains", "values": {"bulk modulus": 67.9, "elastic constant C₁₁": 88.1, "elastic constant C₁₂": 61.0, "elastic constant C₁₃": 59.3, "elastic constant C₃₃": 77.7, "elastic constant C₄₄": 21.7, "elastic constant C₆₆": 32.4}, "minus_measured": {"bulk modulus": 7.9, "elastic constant C₁₁": 1.6, "elastic constant C₁₂": 5.0, "elastic constant C₁₃": -0.3, "elastic constant C₃₃": 2.6, "elastic constant C₄₄": -3.2, "elastic constant C₆₆": 1.0}, "vCPU_hours": 0.12, "longest_run": "Our DFT code, PBE+D3 relaxation in a fixed cell for the elastic constants (8 atoms, 5×5×5 k-mesh, 7 steps): 34 s on 4 vCPUs (AMD EPYC)"}, {"method": "rev-vdW-DF2", "program": "VASP 6.6.1", "structure_from": "rev-vdW-DF2", "calculation": "small strains", "values": {"bulk modulus": 64.8, "elastic constant C₁₁": 85.0, "elastic constant C₁₂": 57.5, "elastic constant C₁₃": 56.3, "elastic constant C₃₃": 74.8, "elastic constant C₄₄": 21.1, "elastic constant C₆₆": 31.7}, "minus_measured": {"bulk modulus": 4.8, "elastic constant C₁₁": -1.5, "elastic constant C₁₂": 1.5, "elastic constant C₁₃": -3.3, "elastic constant C₃₃": -0.3, "elastic constant C₄₄": -3.8, "elastic constant C₆₆": 0.3}}, {"method": "rVV10", "program": "VASP 6.6.1", "structure_from": "rVV10", "calculation": "small strains", "values": {"bulk modulus": 62.5, "elastic constant C₁₁": 82.0, "elastic constant C₁₂": 55.8, "elastic constant C₁₃": 54.2, "elastic constant C₃₃": 72.1, "elastic constant C₄₄": 21.7, "elastic constant C₆₆": 30.0}, "minus_measured": {"bulk modulus": 2.5, "elastic constant C₁₁": -4.5, "elastic constant C₁₂": -0.2, "elastic constant C₁₃": -5.4, "elastic constant C₃₃": -3.0, "elastic constant C₄₄": -3.2, "elastic constant C₆₆": -1.4}}, {"method": "vdW-DF-cx", "program": "VASP 6.6.1", "structure_from": "vdW-DF-cx", "calculation": "small strains", "values": {"bulk modulus": 68.8, "elastic constant C₁₁": 88.6, "elastic constant C₁₂": 61.9, "elastic constant C₁₃": 60.3, "elastic constant C₃₃": 78.7, "elastic constant C₄₄": 16.4, "elastic constant C₆₆": 31.6}, "minus_measured": {"bulk modulus": 8.8, "elastic constant C₁₁": 2.1, "elastic constant C₁₂": 5.9, "elastic constant C₁₃": 0.7, "elastic constant C₃₃": 3.6, "elastic constant C₄₄": -8.5, "elastic constant C₆₆": 0.2}}, {"method": "vdW-DF2", "program": "VASP 6.6.1", "structure_from": "vdW-DF2", "calculation": "small strains", "values": {"bulk modulus": 49.5, "elastic constant C₁₁": 67.8, "elastic constant C₁₂": 42.1, "elastic constant C₁₃": 41.9, "elastic constant C₃₃": 58.9, "elastic constant C₄₄": 22.6, "elastic constant C₆₆": 25.4}, "minus_measured": {"bulk modulus": -10.5, "elastic constant C₁₁": -18.7, "elastic constant C₁₂": -13.9, "elastic constant C₁₃": -17.7, "elastic constant C₃₃": -16.2, "elastic constant C₄₄": -2.3, "elastic constant C₆₆": -6.0}}, {"method": "vdW-DF3-opt2", "program": "VASP 6.6.1", "structure_from": "vdW-DF3-opt2", "calculation": "small strains", "values": {"bulk modulus": 66.1, "elastic constant C₁₁": 86.4, "elastic constant C₁₂": 59.2, "elastic constant C₁₃": 57.4, "elastic constant C₃₃": 75.8, "elastic constant C₄₄": 20.5, "elastic constant C₆₆": 32.1}, "minus_measured": {"bulk modulus": 6.1, "elastic constant C₁₁": -0.1, "elastic constant C₁₂": 3.2, "elastic constant C₁₃": -2.2, "elastic constant C₃₃": 0.7, "elastic constant C₄₄": -4.4, "elastic constant C₆₆": 0.7}}], "meta-GGAs": [{"method": "LAK", "program": "VASP 6.6.1", "structure_from": "LAK", "calculation": "small strains", "values": {"bulk modulus": 64.0, "elastic constant C₁₁": 89.6, "elastic constant C₁₂": 52.3, "elastic constant C₁₃": 54.8, "elastic constant C₃₃": 75.1, "elastic constant C₄₄": 30.1, "elastic constant C₆₆": 32.6}, "minus_measured": {"bulk modulus": 4.0, "elastic constant C₁₁": 3.1, "elastic constant C₁₂": -3.7, "elastic constant C₁₃": -4.8, "elastic constant C₃₃": 0.0, "elastic constant C₄₄": 5.2, "elastic constant C₆₆": 1.2}}, {"method": "MS2", "program": "VASP 6.6.1", "structure_from": "MS2", "calculation": "small strains", "values": {"bulk modulus": 67.2, "elastic constant C₁₁": 87.8, "elastic constant C₁₂": 60.2, "elastic constant C₁₃": 58.4, "elastic constant C₃₃": 77.1, "elastic constant C₄₄": 17.0, "elastic constant C₆₆": 32.0}, "minus_measured": {"bulk modulus": 7.2, "elastic constant C₁₁": 1.3, "elastic constant C₁₂": 4.2, "elastic constant C₁₃": -1.2, "elastic constant C₃₃": 2.0, "elastic constant C₄₄": -7.9, "elastic constant C₆₆": 0.6}}, {"method": "OFR2", "program": "VASP 6.6.1", "structure_from": "OFR2", "calculation": "small strains", "values": {"bulk modulus": 72.9, "elastic constant C₁₁": 95.4, "elastic constant C₁₂": 67.6, "elastic constant C₁₃": 63.2, "elastic constant C₃₃": 81.9, "elastic constant C₄₄": 20.2, "elastic constant C₆₆": 32.7}, "minus_measured": {"bulk modulus": 12.9, "elastic constant C₁₁": 8.9, "elastic constant C₁₂": 11.6, "elastic constant C₁₃": 3.6, "elastic constant C₃₃": 6.8, "elastic constant C₄₄": -4.7, "elastic constant C₆₆": 1.3}}, {"method": "r²SCAN", "program": "our DFT code", "structure_from": "r²SCAN", "calculation": "small strains", "values": {"bulk modulus": 68.4, "elastic constant C₁₁": 90.2, "elastic constant C₁₂": 60.0, "elastic constant C₁₃": 59.5, "elastic constant C₃₃": 79.2, "elastic constant C₄₄": 24.0, "elastic constant C₆₆": 33.0}, "minus_measured": {"bulk modulus": 8.4, "elastic constant C₁₁": 3.7, "elastic constant C₁₂": 4.0, "elastic constant C₁₃": -0.1, "elastic constant C₃₃": 4.1, "elastic constant C₄₄": -0.9, "elastic constant C₆₆": 1.6}, "vCPU_hours": 1.0, "longest_run": "Our DFT code, r²SCAN relaxation in a fixed cell for the elastic constants (8 atoms, 5×5×5 k-mesh, 6 steps): 2.0 min on 4 vCPUs (Intel Xeon)"}, {"method": "r²SCAN", "program": "VASP 6.6.1", "structure_from": "r²SCAN", "calculation": "small strains", "values": {"bulk modulus": 67.9, "elastic constant C₁₁": 88.9, "elastic constant C₁₂": 60.3, "elastic constant C₁₃": 59.1, "elastic constant C₃₃": 78.6, "elastic constant C₄₄": 23.7, "elastic constant C₆₆": 33.0}, "minus_measured": {"bulk modulus": 7.9, "elastic constant C₁₁": 2.4, "elastic constant C₁₂": 4.3, "elastic constant C₁₃": -0.5, "elastic constant C₃₃": 3.5, "elastic constant C₄₄": -1.2, "elastic constant C₆₆": 1.6}}, {"method": "r²SCAN+D3", "program": "our DFT code", "structure_from": "r²SCAN+D3", "calculation": "small strains", "values": {"bulk modulus": 71.6, "elastic constant C₁₁": 93.5, "elastic constant C₁₂": 64.1, "elastic constant C₁₃": 62.8, "elastic constant C₃₃": 80.8, "elastic constant C₄₄": 21.0, "elastic constant C₆₆": 33.0}, "minus_measured": {"bulk modulus": 11.6, "elastic constant C₁₁": 7.0, "elastic constant C₁₂": 8.1, "elastic constant C₁₃": 3.2, "elastic constant C₃₃": 5.7, "elastic constant C₄₄": -3.9, "elastic constant C₆₆": 1.6}, "vCPU_hours": 0.49, "longest_run": "Our DFT code, r²SCAN+D3 relaxation in a fixed cell for the elastic constants (8 atoms, 5×5×5 k-mesh, 5 steps): 1.8 min on 4 vCPUs (Intel Xeon)"}, {"method": "r²SCAN+D4", "program": "our DFT code", "structure_from": "r²SCAN+D4", "calculation": "small strains", "values": {"bulk modulus": 71.2, "elastic constant C₁₁": 93.0, "elastic constant C₁₂": 63.5, "elastic constant C₁₃": 62.4, "elastic constant C₃₃": 80.7, "elastic constant C₄₄": 21.7, "elastic constant C₆₆": 33.0}, "minus_measured": {"bulk modulus": 11.2, "elastic constant C₁₁": 6.5, "elastic constant C₁₂": 7.5, "elastic constant C₁₃": 2.8, "elastic constant C₃₃": 5.6, "elastic constant C₄₄": -3.2, "elastic constant C₆₆": 1.6}, "vCPU_hours": 0.73, "longest_run": "Our DFT code, r²SCAN+D4 relaxation in a fixed cell for the elastic constants (8 atoms, 5×5×5 k-mesh, 5 steps): 1.8 min on 4 vCPUs (Intel Xeon)"}, {"method": "r²SCAN+rVV10", "program": "our DFT code", "structure_from": "r²SCAN+rVV10", "calculation": "small strains", "values": {"bulk modulus": 71.8, "elastic constant C₁₁": 93.3, "elastic constant C₁₂": 64.4, "elastic constant C₁₃": 63.2, "elastic constant C₃₃": 80.7, "elastic constant C₄₄": 19.5, "elastic constant C₆₆": 32.5}, "minus_measured": {"bulk modulus": 11.8, "elastic constant C₁₁": 6.8, "elastic constant C₁₂": 8.4, "elastic constant C₁₃": 3.6, "elastic constant C₃₃": 5.6, "elastic constant C₄₄": -5.4, "elastic constant C₆₆": 1.1}, "vCPU_hours": 1.6, "longest_run": "Our DFT code, r²SCAN+rVV10 relaxation in a fixed cell for the elastic constants (8 atoms, 5×5×5 k-mesh, 2 steps): 2.1 min on 4 vCPUs (Intel Xeon)"}, {"method": "SCAN", "program": "VASP 6.6.1", "structure_from": "SCAN", "calculation": "small strains", "values": {"bulk modulus": 69.7, "elastic constant C₁₁": 90.3, "elastic constant C₁₂": 63.2, "elastic constant C₁₃": 60.6, "elastic constant C₃₃": 80.1, "elastic constant C₄₄": 24.1, "elastic constant C₆₆": 34.3}, "minus_measured": {"bulk modulus": 9.7, "elastic constant C₁₁": 3.8, "elastic constant C₁₂": 7.2, "elastic constant C₁₃": 1.0, "elastic constant C₃₃": 5.0, "elastic constant C₄₄": -0.8, "elastic constant C₆₆": 2.9}}], "hybrid functionals": [{"method": "B3LYP", "program": "our DFT code", "structure_from": "B3LYP", "calculation": "small strains in a hybrid", "notes": ["Our DFT code strained the relaxed crystal in B3LYP. Its stresses are corrected for a coarse k-mesh by runs of r²SCAN."], "values": {"bulk modulus": 57.2, "elastic constant C₁₁": 79.6, "elastic constant C₁₂": 46.3, "elastic constant C₁₃": 47.6, "elastic constant C₃₃": 72.8, "elastic constant C₄₄": 30.7, "elastic constant C₆₆": 32.3}, "minus_measured": {"bulk modulus": -2.8, "elastic constant C₁₁": -6.9, "elastic constant C₁₂": -9.7, "elastic constant C₁₃": -12.0, "elastic constant C₃₃": -2.3, "elastic constant C₄₄": 5.8, "elastic constant C₆₆": 0.9}, "vCPU_hours": 2.1, "longest_run": "Our DFT code, B3LYP relaxation in a fixed cell for the elastic constants (8 atoms, 32 k-points, 4 steps): 2.8 min on 16 vCPUs (AMD EPYC)"}, {"method": "HSE06", "program": "our DFT code", "structure_from": "HSE06", "calculation": "small strains in HSE06", "notes": ["Our DFT code strained the relaxed crystal in HSE06. Its stresses are corrected for a coarse k-mesh by runs of r²SCAN."], "values": {"bulk modulus": 64.7, "elastic constant C₁₁": 87.2, "elastic constant C₁₂": 54.6, "elastic constant C₁₃": 55.3, "elastic constant C₃₃": 78.3, "elastic constant C₄₄": 28.9, "elastic constant C₆₆": 33.8}, "minus_measured": {"bulk modulus": 4.7, "elastic constant C₁₁": 0.7, "elastic constant C₁₂": -1.4, "elastic constant C₁₃": -4.3, "elastic constant C₃₃": 3.2, "elastic constant C₄₄": 4.0, "elastic constant C₆₆": 2.4}, "vCPU_hours": 4.0, "longest_run": "Our DFT code, HSE06 relaxation in a fixed cell for the elastic constants (8 atoms, 32 k-points, 4 steps): 7.8 min on 16 vCPUs (Intel Xeon)"}, {"method": "HSE06+D3", "program": "our DFT code", "structure_from": "HSE06+D3", "calculation": "small strains in HSE06", "notes": ["Our DFT code strained the relaxed crystal in HSE06+D3. Its stresses are corrected for a coarse k-mesh by runs of r²SCAN+rVV10."], "values": {"bulk modulus": 73.4, "elastic constant C₁₁": 95.9, "elastic constant C₁₂": 65.3, "elastic constant C₁₃": 64.4, "elastic constant C₃₃": 83.0, "elastic constant C₄₄": 23.7, "elastic constant C₆₆": 34.2}, "minus_measured": {"bulk modulus": 13.4, "elastic constant C₁₁": 9.4, "elastic constant C₁₂": 9.3, "elastic constant C₁₃": 4.8, "elastic constant C₃₃": 7.9, "elastic constant C₄₄": -1.2, "elastic constant C₆₆": 2.8}, "vCPU_hours": 4.9, "longest_run": "Our DFT code, HSE06+D3 relaxation in a fixed cell for the elastic constants (8 atoms, 32 k-points, 7 steps): 7.1 min on 16 vCPUs (Intel Xeon)"}, {"method": "HSEsol", "program": "our DFT code", "structure_from": "HSEsol", "calculation": "small strains in a hybrid", "notes": ["Our DFT code strained the relaxed crystal in HSEsol. Its stresses are corrected for a coarse k-mesh by runs of r²SCAN."], "values": {"bulk modulus": 73.8, "elastic constant C₁₁": 97.1, "elastic constant C₁₂": 64.3, "elastic constant C₁₃": 63.7, "elastic constant C₃₃": 87.5, "elastic constant C₄₄": 29.5, "elastic constant C₆₆": 36.7}, "minus_measured": {"bulk modulus": 13.8, "elastic constant C₁₁": 10.6, "elastic constant C₁₂": 8.3, "elastic constant C₁₃": 4.1, "elastic constant C₃₃": 12.4, "elastic constant C₄₄": 4.6, "elastic constant C₆₆": 5.3}, "vCPU_hours": 2.6, "longest_run": "Our DFT code, HSEsol relaxation in a fixed cell for the elastic constants (8 atoms, 32 k-points, 6 steps): 3.0 min on 16 vCPUs (AMD EPYC)"}, {"method": "PBE0", "program": "our DFT code", "structure_from": "PBE0", "calculation": "small strains in a hybrid", "notes": ["Our DFT code strained the relaxed crystal in PBE0. Its stresses are corrected for a coarse k-mesh by runs of r²SCAN."], "values": {"bulk modulus": 66.0, "elastic constant C₁₁": 88.7, "elastic constant C₁₂": 55.9, "elastic constant C₁₃": 56.6, "elastic constant C₃₃": 79.4, "elastic constant C₄₄": 28.8, "elastic constant C₆₆": 33.9}, "minus_measured": {"bulk modulus": 6.0, "elastic constant C₁₁": 2.2, "elastic constant C₁₂": -0.1, "elastic constant C₁₃": -3.0, "elastic constant C₃₃": 4.3, "elastic constant C₄₄": 3.9, "elastic constant C₆₆": 2.5}, "vCPU_hours": 2.4, "longest_run": "Our DFT code, PBE0 relaxation in a fixed cell for the elastic constants (8 atoms, 32 k-points, 4 steps): 3.0 min on 16 vCPUs (AMD EPYC)"}, {"method": "r²SCAN0", "program": "our DFT code", "structure_from": "r²SCAN0", "calculation": "small strains in a hybrid", "notes": ["Our DFT code strained the relaxed crystal in r²SCAN0. Its stresses are corrected for a coarse k-mesh by runs of r²SCAN."], "values": {"bulk modulus": 70.0, "elastic constant C₁₁": 93.0, "elastic constant C₁₂": 60.0, "elastic constant C₁₃": 60.9, "elastic constant C₃₃": 81.8, "elastic constant C₄₄": 27.0, "elastic constant C₆₆": 33.3}, "minus_measured": {"bulk modulus": 10.0, "elastic constant C₁₁": 6.5, "elastic constant C₁₂": 4.0, "elastic constant C₁₃": 1.3, "elastic constant C₃₃": 6.7, "elastic constant C₄₄": 2.1, "elastic constant C₆₆": 1.9}, "vCPU_hours": 4.9, "longest_run": "Our DFT code, r²SCAN0 relaxation in a fixed cell for the elastic constants (8 atoms, 32 k-points, 4 steps): 7.0 min on 16 vCPUs (Intel Xeon)"}, {"method": "r²SCANh", "program": "our DFT code", "structure_from": "r²SCANh", "calculation": "small strains in a hybrid", "notes": ["Our DFT code strained the relaxed crystal in r²SCANh. Its stresses are corrected for a coarse k-mesh by runs of r²SCAN."], "values": {"bulk modulus": 69.1, "elastic constant C₁₁": 91.3, "elastic constant C₁₂": 60.0, "elastic constant C₁₃": 60.1, "elastic constant C₃₃": 80.5, "elastic constant C₄₄": 24.8, "elastic constant C₆₆": 33.2}, "minus_measured": {"bulk modulus": 9.1, "elastic constant C₁₁": 4.8, "elastic constant C₁₂": 4.0, "elastic constant C₁₃": 0.5, "elastic constant C₃₃": 5.4, "elastic constant C₄₄": -0.1, "elastic constant C₆₆": 1.8}, "vCPU_hours": 2.0, "longest_run": "Our DFT code, r²SCANh relaxation in a fixed cell for the elastic constants (8 atoms, 32 k-points, 2 steps): 97 s on 16 vCPUs (Intel Xeon)"}]}, "without_a_value": [{"methods": ["small strains, on revTPSS in VASP"], "why": "It ran, and gave no value of this that we count. Its report says: Stiffness: a strain of about 1% moves atoms by up to 0.21 Å, too far for the stresses to be taken as linear in it, so there are no reliable elastic constants."}]}